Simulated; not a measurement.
{"formula": "NaBr", "space_group": "Fm-3m", "property": "thermal expansion", "units": {"linear thermal expansion": "10⁻⁶/K"}, "notes": ["The starting structure is a measured one from the Crystallography Open Database, with 2 atoms in the primitive cell.", "A method without structure_from relaxed the crystal itself. Its time sums all of its runs on this crystal, with any search of magnetic orders. A method with structure_from starts from that ground state, whose runs its time leaves out, and so does one with relaxed_again_from, which then relaxes the crystal by its own method. Runs on elements and free atoms, which many crystals share, are mostly left out too. Machines differ, so like runs' times can differ severalfold. K-points are counted before symmetry."], "notes_on_several_methods": [{"methods": "all", "note": "This first-order formula was chosen here over the full quasi-harmonic one because it matched measured expansions better, and this crystal may have been among those compared."}], "measured": [{"quantity": "linear thermal expansion", "value": 42.3, "conditions": "at room temperature", "source": "quoted by Li, Journal of Physical and Chemical Reference Data, 1976"}, {"quantity": "Grüneisen parameter", "value": 1.56, "conditions": "at 298 K", "source": "quoted by Belomestnykh et al., 2004"}], "calculated": {"learned potentials": [{"method": "PET-MAD, quasi-harmonic to first order, on a structure that the potential relaxed and DFT didn't, at 300 K", "program": "the learned potential PET-MAD", "relaxed_again_from": "r²SCAN+rVV10", "calculation": "quasi-harmonic phonons in a learned potential", "values": {"linear thermal expansion": 30.7, "Grüneisen parameter": 1.33}, "minus_measured": {"linear thermal expansion": -11.6, "Grüneisen parameter": -0.23}, "vCPU_hours": 0.04, "longest_run": "The learned potential PET-MAD, relaxation, and quasi-harmonic phonons in supercells (2-atom unit cell): 26 s on 4 vCPUs (AMD EPYC)"}, {"method": "PET-OMAD, quasi-harmonic to first order, on a structure that the potential relaxed and DFT didn't, at 300 K", "program": "the learned potential PET-OMAD", "relaxed_again_from": "r²SCAN+rVV10", "calculation": "quasi-harmonic phonons in a learned potential", "values": {"linear thermal expansion": 42.3, "Grüneisen parameter": 1.67}, "minus_measured": {"linear thermal expansion": 0.0, "Grüneisen parameter": 0.11}, "vCPU_hours": 0.038, "longest_run": "The learned potential PET-OMAD, relaxation, and quasi-harmonic phonons in supercells (2-atom unit cell): 24 s on 4 vCPUs (AMD EPYC)"}, {"method": "PET-OMat, quasi-harmonic to first order, on a structure that the potential relaxed and DFT didn't, at 300 K", "program": "the learned potential PET-OMat", "relaxed_again_from": "r²SCAN+rVV10", "calculation": "quasi-harmonic phonons in a learned potential", "values": {"linear thermal expansion": 49.1, "Grüneisen parameter": 1.82}, "minus_measured": {"linear thermal expansion": 6.8, "Grüneisen parameter": 0.26}, "vCPU_hours": 0.039, "longest_run": "The learned potential PET-OMat, relaxation, and quasi-harmonic phonons in supercells (2-atom unit cell): 24 s on 4 vCPUs (AMD EPYC)"}], "GGAs": [{"method": "PBEsol, quasi-harmonic to first order, at 300 K, on the crystal relaxed again in that", "program": "The DFT code; the learned potential PET-OMAD; the learned potential PET-MAD; the learned potential PET-OMat", "relaxed_again_from": "r²SCAN+rVV10", "calculation": "quasi-harmonic phonons", "notes": ["Learned potentials only chose its wavevectors and screened its stability."], "values": {"linear thermal expansion": 41.6, "Grüneisen parameter": 1.68}, "minus_measured": {"linear thermal expansion": -0.7, "Grüneisen parameter": 0.12}, "vCPU_hours": 0.19, "longest_run": "PBEsol single point (8 atoms, 60 k-points): 8 s on 4 vCPUs (Intel Xeon)"}], "meta-GGAs": [{"method": "r²SCAN+rVV10, quasi-harmonic to first order, at 300 K", "program": "The DFT code; the learned potential PET-OMAD; the learned potential PET-MAD; the learned potential PET-OMat", "structure_from": "r²SCAN+rVV10", "calculation": "quasi-harmonic phonons", "notes": ["Learned potentials only chose its wavevectors and screened its stability."], "values": {"linear thermal expansion": 35.4, "Grüneisen parameter": 1.6}, "minus_measured": {"linear thermal expansion": -6.9, "Grüneisen parameter": 0.04}, "vCPU_hours": 1.3, "longest_run": "r²SCAN+rVV10 single point (8 atoms, 60 k-points): 1.9 min on 4 vCPUs (Intel Xeon)"}]}}